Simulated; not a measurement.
{"formula": "MoSi2", "space_group": "I4/mmm", "property": "stiffness", "units": {"isotropic Young's modulus": "GPa", "elastic constant C₁₁": "GPa", "elastic constant C₁₂": "GPa", "elastic constant C₁₃": "GPa", "elastic constant C₃₃": "GPa", "elastic constant C₄₄": "GPa", "elastic constant C₆₆": "GPa"}, "notes": ["Crystals usually soften as they warm, so a modulus that is measured at room temperature tends to lie below the true one at 0 K.", "The starting structure is a measured one from the Crystallography Open Database, with 3 atoms in the primitive cell.", "A method without structure_from relaxed the crystal itself. Its time sums all of its runs on this crystal, with any search of magnetic orders. A method with structure_from starts from that ground state, whose runs its time leaves out, and so does one with relaxed_again_from, which then relaxes the crystal by its own method. Runs on elements and free atoms, which many crystals share, are mostly left out too. Machines differ, so like runs' times can differ severalfold. K-points are counted before symmetry."], "notes_on_several_methods": [{"methods": ["B3LYP", "PBE0", "r²SCAN0", "r²SCANh"], "note": "With unscreened exchange a metal's shear constants may be further off."}, {"methods": ["B3LYP", "HSEsol", "PBE0", "r²SCAN0", "r²SCANh"], "note": "Those differ slightly, which adds to the error of any difference between the runs, and can by itself fail a check."}], "caution": "Some of these results are doubtful; see the notes after them.", "measured": [{"quantity": "isotropic Young's modulus", "value": 440, "conditions": "at room temperature", "source": "quoted by Vásquez et al., Materials, 2026"}, {"quantity": "elastic constant C₁₁", "value": 417, "conditions": "on a single crystal", "source": "quoted by Friák et al., Nanomaterials, 2018"}, {"quantity": "elastic constant C₁₂", "value": 104.2, "conditions": "on a single crystal", "source": "quoted by Friák et al., Nanomaterials, 2018"}, {"quantity": "elastic constant C₁₃", "value": 83.8, "conditions": "on a single crystal", "source": "quoted by Friák et al., Nanomaterials, 2018"}, {"quantity": "elastic constant C₃₃", "value": 514.5, "conditions": "on a single crystal", "source": "quoted by Friák et al., Nanomaterials, 2018"}, {"quantity": "elastic constant C₄₄", "value": 204.2, "conditions": "on a single crystal", "source": "quoted by Friák et al., Nanomaterials, 2018"}, {"quantity": "elastic constant C₆₆", "value": 193.6, "conditions": "on a single crystal", "source": "quoted by Friák et al., Nanomaterials, 2018"}], "calculated": {"the local density approximation": [{"method": "LDA", "program": "our DFT code", "structure_from": "LDA", "calculation": "small strains", "values": {"isotropic Young's modulus": 454, "elastic constant C₁₁": 428, "elastic constant C₁₂": 126, "elastic constant C₁₃": 100, "elastic constant C₃₃": 538, "elastic constant C₄₄": 209, "elastic constant C₆₆": 205}, "minus_measured": {"isotropic Young's modulus": 14, "elastic constant C₁₁": 11, "elastic constant C₁₂": 22, "elastic constant C₁₃": 16, "elastic constant C₃₃": 24, "elastic constant C₄₄": 5, "elastic constant C₆₆": 11}, "vCPU_hours": 0.28, "longest_run": "Our DFT code, LDA relaxation in a fixed cell for the elastic constants (3 atoms, 23×23×23 k-mesh, 3 steps): 27 s on 16 vCPUs (Intel Xeon)"}], "GGAs": [{"method": "AM05", "program": "VASP 6.6.1", "structure_from": "AM05", "calculation": "small strains", "values": {"isotropic Young's modulus": 455, "elastic constant C₁₁": 423, "elastic constant C₁₂": 130, "elastic constant C₁₃": 99.5, "elastic constant C₃₃": 539, "elastic constant C₄₄": 213, "elastic constant C₆₆": 209}, "minus_measured": {"isotropic Young's modulus": 15, "elastic constant C₁₁": 6, "elastic constant C₁₂": 26, "elastic constant C₁₃": 15.7, "elastic constant C₃₃": 24, "elastic constant C₄₄": 9, "elastic constant C₆₆": 15}}, {"method": "BLYP", "program": "our DFT code", "structure_from": "BLYP", "calculation": "small strains", "values": {"isotropic Young's modulus": 352, "elastic constant C₁₁": 343, "elastic constant C₁₂": 80.2, "elastic constant C₁₃": 70.2, "elastic constant C₃₃": 410, "elastic constant C₄₄": 160, "elastic constant C₆₆": 152}, "minus_measured": {"isotropic Young's modulus": -88, "elastic constant C₁₁": -74, "elastic constant C₁₂": -24.0, "elastic constant C₁₃": -13.6, "elastic constant C₃₃": -104, "elastic constant C₄₄": -44, "elastic constant C₆₆": -42}, "vCPU_hours": 0.24, "longest_run": "Our DFT code, BLYP relaxation in a fixed cell for the elastic constants (3 atoms, 22×22×22 k-mesh, 3 steps): 14 s on 16 vCPUs (AMD EPYC)"}, {"method": "PBE", "program": "our DFT code", "structure_from": "PBE", "calculation": "small strains", "values": {"isotropic Young's modulus": 418, "elastic constant C₁₁": 394, "elastic constant C₁₂": 112, "elastic constant C₁₃": 88.5, "elastic constant C₃₃": 494, "elastic constant C₄₄": 194, "elastic constant C₆₆": 189}, "minus_measured": {"isotropic Young's modulus": -22, "elastic constant C₁₁": -23, "elastic constant C₁₂": 8, "elastic constant C₁₃": 4.7, "elastic constant C₃₃": -20, "elastic constant C₄₄": -10, "elastic constant C₆₆": -5}, "vCPU_hours": 0.22, "longest_run": "Our DFT code, PBE relaxation in a fixed cell for the elastic constants (3 atoms, 23×23×23 k-mesh, 3 steps): 20 s on 16 vCPUs (AMD EPYC)"}, {"method": "PBEsol", "program": "our DFT code", "structure_from": "PBEsol", "calculation": "small strains", "values": {"isotropic Young's modulus": 444, "elastic constant C₁₁": 416, "elastic constant C₁₂": 123, "elastic constant C₁₃": 96.6, "elastic constant C₃₃": 525, "elastic constant C₄₄": 206, "elastic constant C₆₆": 202}, "minus_measured": {"isotropic Young's modulus": 4, "elastic constant C₁₁": -1, "elastic constant C₁₂": 19, "elastic constant C₁₃": 12.8, "elastic constant C₃₃": 10, "elastic constant C₄₄": 2, "elastic constant C₆₆": 8}, "vCPU_hours": 0.27, "longest_run": "Our DFT code, PBEsol relaxation in a fixed cell for the elastic constants (3 atoms, 23×23×23 k-mesh, 3 steps): 27 s on 16 vCPUs (AMD EPYC)"}, {"method": "revPBE", "program": "our DFT code", "structure_from": "revPBE", "calculation": "small strains", "values": {"isotropic Young's modulus": 411, "elastic constant C₁₁": 386, "elastic constant C₁₂": 108, "elastic constant C₁₃": 85.9, "elastic constant C₃₃": 484, "elastic constant C₄₄": 191, "elastic constant C₆₆": 185}, "minus_measured": {"isotropic Young's modulus": -29, "elastic constant C₁₁": -31, "elastic constant C₁₂": 4, "elastic constant C₁₃": 2.1, "elastic constant C₃₃": -30, "elastic constant C₄₄": -13, "elastic constant C₆₆": -9}, "vCPU_hours": 0.37, "longest_run": "Our DFT code, revPBE relaxation in a fixed cell for the elastic constants (3 atoms, 23×23×23 k-mesh, 3 steps): 42 s on 16 vCPUs (AMD EPYC)"}, {"method": "RPBE", "program": "our DFT code", "structure_from": "RPBE", "calculation": "small strains", "values": {"isotropic Young's modulus": 408, "elastic constant C₁₁": 383, "elastic constant C₁₂": 107, "elastic constant C₁₃": 84.9, "elastic constant C₃₃": 481, "elastic constant C₄₄": 190, "elastic constant C₆₆": 183}, "minus_measured": {"isotropic Young's modulus": -32, "elastic constant C₁₁": -34, "elastic constant C₁₂": 3, "elastic constant C₁₃": 1.1, "elastic constant C₃₃": -34, "elastic constant C₄₄": -14, "elastic constant C₆₆": -11}, "vCPU_hours": 0.23, "longest_run": "Our DFT code, RPBE relaxation in a fixed cell for the elastic constants (3 atoms, 23×23×23 k-mesh, 3 steps): 23 s on 16 vCPUs (AMD EPYC)"}], "GGAs with dispersion forces": [{"method": "BEEF-vdW", "program": "VASP 6.6.1", "structure_from": "BEEF-vdW", "calculation": "small strains", "values": {"isotropic Young's modulus": 424, "elastic constant C₁₁": 395, "elastic constant C₁₂": 113, "elastic constant C₁₃": 87.7, "elastic constant C₃₃": 501, "elastic constant C₄₄": 197, "elastic constant C₆₆": 194}, "minus_measured": {"isotropic Young's modulus": -16, "elastic constant C₁₁": -22, "elastic constant C₁₂": 9, "elastic constant C₁₃": 3.9, "elastic constant C₃₃": -14, "elastic constant C₄₄": -7, "elastic constant C₆₆": 0}}, {"method": "optB86b-vdW", "program": "VASP 6.6.1", "structure_from": "optB86b-vdW", "calculation": "small strains", "values": {"isotropic Young's modulus": 421, "elastic constant C₁₁": 397, "elastic constant C₁₂": 113, "elastic constant C₁₃": 88.5, "elastic constant C₃₃": 495, "elastic constant C₄₄": 194, "elastic constant C₆₆": 192}, "minus_measured": {"isotropic Young's modulus": -19, "elastic constant C₁₁": -20, "elastic constant C₁₂": 9, "elastic constant C₁₃": 4.7, "elastic constant C₃₃": -20, "elastic constant C₄₄": -10, "elastic constant C₆₆": -2}}, {"method": "optB88-vdW", "program": "VASP 6.6.1", "structure_from": "optB88-vdW", "calculation": "small strains", "values": {"isotropic Young's modulus": 396, "elastic constant C₁₁": 378, "elastic constant C₁₂": 101, "elastic constant C₁₃": 81.8, "elastic constant C₃₃": 464, "elastic constant C₄₄": 181, "elastic constant C₆₆": 178}, "minus_measured": {"isotropic Young's modulus": -44, "elastic constant C₁₁": -39, "elastic constant C₁₂": -3, "elastic constant C₁₃": -2.0, "elastic constant C₃₃": -50, "elastic constant C₄₄": -23, "elastic constant C₆₆": -16}}, {"method": "PBE+D3", "program": "our DFT code", "structure_from": "PBE+D3", "calculation": "small strains", "values": {"isotropic Young's modulus": 455, "elastic constant C₁₁": 422, "elastic constant C₁₂": 124, "elastic constant C₁₃": 96.1, "elastic constant C₃₃": 541, "elastic constant C₄₄": 212, "elastic constant C₆₆": 210}, "minus_measured": {"isotropic Young's modulus": 15, "elastic constant C₁₁": 5, "elastic constant C₁₂": 20, "elastic constant C₁₃": 12.3, "elastic constant C₃₃": 26, "elastic constant C₄₄": 8, "elastic constant C₆₆": 16}, "vCPU_hours": 0.37, "longest_run": "Our DFT code, PBE+D3 relaxation in a fixed cell for the elastic constants (3 atoms, 23×23×23 k-mesh, 3 steps): 38 s on 16 vCPUs (AMD EPYC)"}, {"method": "rev-vdW-DF2", "program": "VASP 6.6.1", "structure_from": "rev-vdW-DF2", "calculation": "small strains", "values": {"isotropic Young's modulus": 419, "elastic constant C₁₁": 396, "elastic constant C₁₂": 111, "elastic constant C₁₃": 87.6, "elastic constant C₃₃": 493, "elastic constant C₄₄": 194, "elastic constant C₆₆": 191}, "minus_measured": {"isotropic Young's modulus": -21, "elastic constant C₁₁": -21, "elastic constant C₁₂": 7, "elastic constant C₁₃": 3.8, "elastic constant C₃₃": -22, "elastic constant C₄₄": -10, "elastic constant C₆₆": -3}}, {"method": "revPBE+D3", "program": "our DFT code", "structure_from": "revPBE+D3", "calculation": "small strains", "values": {"isotropic Young's modulus": 482, "elastic constant C₁₁": 439, "elastic constant C₁₂": 133, "elastic constant C₁₃": 101, "elastic constant C₃₃": 575, "elastic constant C₄₄": 227, "elastic constant C₆₆": 227}, "minus_measured": {"isotropic Young's modulus": 42, "elastic constant C₁₁": 22, "elastic constant C₁₂": 29, "elastic constant C₁₃": 17, "elastic constant C₃₃": 60, "elastic constant C₄₄": 23, "elastic constant C₆₆": 33}, "vCPU_hours": 0.3, "longest_run": "Our DFT code, revPBE+D3 relaxation in a fixed cell for the elastic constants (3 atoms, 23×23×23 k-mesh, 3 steps): 27 s on 16 vCPUs (AMD EPYC)"}, {"method": "rVV10", "program": "VASP 6.6.1", "structure_from": "rVV10", "calculation": "small strains", "values": {"isotropic Young's modulus": 407, "elastic constant C₁₁": 379, "elastic constant C₁₂": 103, "elastic constant C₁₃": 81.2, "elastic constant C₃₃": 480, "elastic constant C₄₄": 189, "elastic constant C₆₆": 187}, "minus_measured": {"isotropic Young's modulus": -33, "elastic constant C₁₁": -38, "elastic constant C₁₂": -1, "elastic constant C₁₃": -2.6, "elastic constant C₃₃": -34, "elastic constant C₄₄": -15, "elastic constant C₆₆": -7}}, {"method": "vdW-DF-cx", "program": "VASP 6.6.1", "structure_from": "vdW-DF-cx", "calculation": "small strains", "values": {"isotropic Young's modulus": 433, "elastic constant C₁₁": 406, "elastic constant C₁₂": 119, "elastic constant C₁₃": 92.3, "elastic constant C₃₃": 510, "elastic constant C₄₄": 200, "elastic constant C₆₆": 198}, "minus_measured": {"isotropic Young's modulus": -7, "elastic constant C₁₁": -11, "elastic constant C₁₂": 15, "elastic constant C₁₃": 8.5, "elastic constant C₃₃": -4, "elastic constant C₄₄": -4, "elastic constant C₆₆": 4}}, {"method": "vdW-DF2", "program": "VASP 6.6.1", "structure_from": "vdW-DF2", "calculation": "small strains", "values": {"isotropic Young's modulus": 347, "elastic constant C₁₁": 330, "elastic constant C₁₂": 73.9, "elastic constant C₁₃": 61.0, "elastic constant C₃₃": 402, "elastic constant C₄₄": 159, "elastic constant C₆₆": 156}, "minus_measured": {"isotropic Young's modulus": -93, "elastic constant C₁₁": -87, "elastic constant C₁₂": -30.3, "elastic constant C₁₃": -22.8, "elastic constant C₃₃": -112, "elastic constant C₄₄": -45, "elastic constant C₆₆": -38}}, {"method": "vdW-DF3-opt2", "program": "VASP 6.6.1", "structure_from": "vdW-DF3-opt2", "calculation": "small strains", "values": {"isotropic Young's modulus": 422, "elastic constant C₁₁": 398, "elastic constant C₁₂": 112, "elastic constant C₁₃": 88.4, "elastic constant C₃₃": 496, "elastic constant C₄₄": 195, "elastic constant C₆₆": 192}, "minus_measured": {"isotropic Young's modulus": -18, "elastic constant C₁₁": -19, "elastic constant C₁₂": 8, "elastic constant C₁₃": 4.6, "elastic constant C₃₃": -18, "elastic constant C₄₄": -9, "elastic constant C₆₆": -2}}], "meta-GGAs": [{"method": "LAK", "program": "VASP 6.6.1", "structure_from": "LAK", "calculation": "small strains", "values": {"isotropic Young's modulus": 445, "elastic constant C₁₁": 415, "elastic constant C₁₂": 111, "elastic constant C₁₃": 88.7, "elastic constant C₃₃": 535, "elastic constant C₄₄": 207, "elastic constant C₆₆": 197}, "minus_measured": {"isotropic Young's modulus": 5, "elastic constant C₁₁": -2, "elastic constant C₁₂": 7, "elastic constant C₁₃": 4.9, "elastic constant C₃₃": 20, "elastic constant C₄₄": 3, "elastic constant C₆₆": 3}}, {"method": "MS2", "program": "VASP 6.6.1", "structure_from": "MS2", "calculation": "small strains", "values": {"isotropic Young's modulus": 445, "elastic constant C₁₁": 417, "elastic constant C₁₂": 120, "elastic constant C₁₃": 91.5, "elastic constant C₃₃": 530, "elastic constant C₄₄": 205, "elastic constant C₆₆": 202}, "minus_measured": {"isotropic Young's modulus": 5, "elastic constant C₁₁": 0, "elastic constant C₁₂": 16, "elastic constant C₁₃": 7.7, "elastic constant C₃₃": 16, "elastic constant C₄₄": 1, "elastic constant C₆₆": 8}}, {"method": "OFR2", "program": "VASP 6.6.1", "structure_from": "OFR2", "calculation": "small strains", "values": {"isotropic Young's modulus": 442, "elastic constant C₁₁": 412, "elastic constant C₁₂": 117, "elastic constant C₁₃": 94.9, "elastic constant C₃₃": 526, "elastic constant C₄₄": 206, "elastic constant C₆₆": 201}, "minus_measured": {"isotropic Young's modulus": 2, "elastic constant C₁₁": -5, "elastic constant C₁₂": 13, "elastic constant C₁₃": 11.1, "elastic constant C₃₃": 12, "elastic constant C₄₄": 2, "elastic constant C₆₆": 7}}, {"method": "revTPSS", "program": "VASP 6.6.1", "structure_from": "revTPSS", "calculation": "small strains", "values": {"isotropic Young's modulus": 454, "elastic constant C₁₁": 421, "elastic constant C₁₂": 130, "elastic constant C₁₃": 98.0, "elastic constant C₃₃": 538, "elastic constant C₄₄": 212, "elastic constant C₆₆": 210}, "minus_measured": {"isotropic Young's modulus": 14, "elastic constant C₁₁": 4, "elastic constant C₁₂": 26, "elastic constant C₁₃": 14.2, "elastic constant C₃₃": 24, "elastic constant C₄₄": 8, "elastic constant C₆₆": 16}}, {"method": "r²SCAN", "program": "our DFT code", "structure_from": "r²SCAN", "calculation": "small strains", "values": {"isotropic Young's modulus": 454, "elastic constant C₁₁": 420, "elastic constant C₁₂": 115, "elastic constant C₁₃": 93.6, "elastic constant C₃₃": 541, "elastic constant C₄₄": 213, "elastic constant C₆₆": 204}, "minus_measured": {"isotropic Young's modulus": 14, "elastic constant C₁₁": 3, "elastic constant C₁₂": 11, "elastic constant C₁₃": 9.8, "elastic constant C₃₃": 26, "elastic constant C₄₄": 9, "elastic constant C₆₆": 10}, "vCPU_hours": 0.35, "longest_run": "Our DFT code, r²SCAN relaxation in a fixed cell for the elastic constants (3 atoms, 23×23×23 k-mesh, 3 steps): 26 s on 16 vCPUs (AMD EPYC)"}, {"method": "r²SCAN", "program": "VASP 6.6.1", "structure_from": "r²SCAN", "calculation": "small strains", "values": {"isotropic Young's modulus": 454, "elastic constant C₁₁": 420, "elastic constant C₁₂": 114, "elastic constant C₁₃": 93.3, "elastic constant C₃₃": 541, "elastic constant C₄₄": 213, "elastic constant C₆₆": 204}, "minus_measured": {"isotropic Young's modulus": 14, "elastic constant C₁₁": 3, "elastic constant C₁₂": 10, "elastic constant C₁₃": 9.5, "elastic constant C₃₃": 26, "elastic constant C₄₄": 9, "elastic constant C₆₆": 10}}, {"method": "r²SCAN+D3", "program": "our DFT code", "structure_from": "r²SCAN+D3", "calculation": "small strains", "values": {"isotropic Young's modulus": 472, "elastic constant C₁₁": 434, "elastic constant C₁₂": 121, "elastic constant C₁₃": 97.3, "elastic constant C₃₃": 563, "elastic constant C₄₄": 222, "elastic constant C₆₆": 215}, "minus_measured": {"isotropic Young's modulus": 32, "elastic constant C₁₁": 17, "elastic constant C₁₂": 17, "elastic constant C₁₃": 13.5, "elastic constant C₃₃": 48, "elastic constant C₄₄": 18, "elastic constant C₆₆": 21}, "vCPU_hours": 0.42, "longest_run": "Our DFT code, r²SCAN+D3 relaxation in a fixed cell for the elastic constants (3 atoms, 23×23×23 k-mesh, 3 steps): 31 s on 16 vCPUs (AMD EPYC)"}, {"method": "r²SCAN+D4", "program": "our DFT code", "structure_from": "r²SCAN+D4", "calculation": "small strains", "values": {"isotropic Young's modulus": 465, "elastic constant C₁₁": 429, "elastic constant C₁₂": 119, "elastic constant C₁₃": 96.5, "elastic constant C₃₃": 555, "elastic constant C₄₄": 218, "elastic constant C₆₆": 210}, "minus_measured": {"isotropic Young's modulus": 25, "elastic constant C₁₁": 12, "elastic constant C₁₂": 15, "elastic constant C₁₃": 12.7, "elastic constant C₃₃": 40, "elastic constant C₄₄": 14, "elastic constant C₆₆": 16}, "vCPU_hours": 0.42, "longest_run": "Our DFT code, r²SCAN+D4 relaxation in a fixed cell for the elastic constants (3 atoms, 23×23×23 k-mesh, 3 steps): 26 s on 16 vCPUs (AMD EPYC)"}, {"method": "r²SCAN+rVV10", "program": "our DFT code", "structure_from": "r²SCAN+rVV10", "calculation": "small strains", "values": {"isotropic Young's modulus": 460, "elastic constant C₁₁": 426, "elastic constant C₁₂": 118, "elastic constant C₁₃": 95.3, "elastic constant C₃₃": 548, "elastic constant C₄₄": 216, "elastic constant C₆₆": 208}, "minus_measured": {"isotropic Young's modulus": 20, "elastic constant C₁₁": 9, "elastic constant C₁₂": 14, "elastic constant C₁₃": 11.5, "elastic constant C₃₃": 34, "elastic constant C₄₄": 12, "elastic constant C₆₆": 14}, "vCPU_hours": 0.51, "longest_run": "Our DFT code, r²SCAN+rVV10 relaxation in a fixed cell for the elastic constants (3 atoms, 23×23×23 k-mesh, 3 steps): 43 s on 16 vCPUs (AMD EPYC)"}, {"method": "SCAN", "program": "VASP 6.6.1", "structure_from": "SCAN", "calculation": "small strains", "values": {"isotropic Young's modulus": 441, "elastic constant C₁₁": 426, "elastic constant C₁₂": 111, "elastic constant C₁₃": 92.9, "elastic constant C₃₃": 531, "elastic constant C₄₄": 200, "elastic constant C₆₆": 191}, "minus_measured": {"isotropic Young's modulus": 1, "elastic constant C₁₁": 9, "elastic constant C₁₂": 7, "elastic constant C₁₃": 9.1, "elastic constant C₃₃": 16, "elastic constant C₄₄": -4, "elastic constant C₆₆": -3}}], "hybrid functionals": [{"method": "B3LYP", "program": "our DFT code", "structure_from": "B3LYP", "calculation": "small strains in a hybrid", "notes": ["Our DFT code strained the relaxed crystal in B3LYP. Its stresses are corrected for a coarse k-mesh by runs of r²SCAN."], "caution": "Some of these results are doubtful; see the notes after them.", "values": {"isotropic Young's modulus": 411, "elastic constant C₁₁": 394, "elastic constant C₁₂": 98.5, "elastic constant C₁₃": 80.8, "elastic constant C₃₃": 480, "elastic constant C₄₄": 190, "elastic constant C₆₆": 177}, "minus_measured": {"isotropic Young's modulus": -29, "elastic constant C₁₁": -23, "elastic constant C₁₂": -5.7, "elastic constant C₁₃": -3.0, "elastic constant C₃₃": -34, "elastic constant C₄₄": -14, "elastic constant C₆₆": -17}, "vCPU_hours": 9.6, "longest_run": "Our DFT code, B3LYP relaxation in a fixed cell for the elastic constants (3 atoms, 512 k-points, 4 steps): 23 min on 16 vCPUs (AMD EPYC)", "notes_on_the_results": {"notes": ["With 864 k-points on the coarse mesh in place of 512, the bulk and shear moduli are 198 and 181 GPa, and single strains' stiffnesses move by up to 7%."]}}, {"method": "HSE06", "program": "our DFT code", "structure_from": "HSE06", "calculation": "small strains in HSE06", "notes": ["Our DFT code strained the relaxed crystal in HSE06. Its stresses are corrected for a coarse k-mesh by runs of r²SCAN."], "caution": "Some of these results are doubtful; see the notes after them.", "values": {"isotropic Young's modulus": 474, "elastic constant C₁₁": 444, "elastic constant C₁₂": 123, "elastic constant C₁₃": 96.6, "elastic constant C₃₃": 556, "elastic constant C₄₄": 222, "elastic constant C₆₆": 211}, "minus_measured": {"isotropic Young's modulus": 34, "elastic constant C₁₁": 27, "elastic constant C₁₂": 19, "elastic constant C₁₃": 12.8, "elastic constant C₃₃": 42, "elastic constant C₄₄": 18, "elastic constant C₆₆": 17}, "vCPU_hours": 2.7, "longest_run": "Our DFT code, HSE06 relaxation in a fixed cell for the elastic constants (3 atoms, 576 k-points, 2 steps): 72 s on 16 vCPUs (AMD EPYC)", "notes_on_the_results": {"notes": ["With 864 k-points on the coarse mesh in place of 576, the bulk and shear moduli are 230 and 205 GPa, and single strains' stiffnesses move by up to 1%."]}}, {"method": "HSE06+D3", "program": "our DFT code", "structure_from": "HSE06+D3", "calculation": "small strains in HSE06", "notes": ["Our DFT code strained the relaxed crystal in HSE06+D3. Its stresses are corrected for a coarse k-mesh by runs of r²SCAN+rVV10."], "caution": "Some of these results are doubtful; see the notes after them.", "values": {"isotropic Young's modulus": 521, "elastic constant C₁₁": 480, "elastic constant C₁₂": 140, "elastic constant C₁₃": 106, "elastic constant C₃₃": 618, "elastic constant C₄₄": 246, "elastic constant C₆₆": 239}, "minus_measured": {"isotropic Young's modulus": 81, "elastic constant C₁₁": 63, "elastic constant C₁₂": 36, "elastic constant C₁₃": 22, "elastic constant C₃₃": 104, "elastic constant C₄₄": 42, "elastic constant C₆₆": 45}, "vCPU_hours": 8.9, "longest_run": "Our DFT code, HSE06+D3 single point for the elastic constants (3 atoms, 864 k-points): 22 min on 16 vCPUs (Intel Xeon)", "notes_on_the_results": {"notes": ["With 864 k-points on the coarse mesh in place of 576, the bulk and shear moduli are 252 and 226 GPa, and single strains' stiffnesses move by up to 1%."]}}, {"method": "HSEsol", "program": "our DFT code", "structure_from": "HSEsol", "calculation": "small strains in a hybrid", "notes": ["Our DFT code strained the relaxed crystal in HSEsol. Its stresses are corrected for a coarse k-mesh by runs of r²SCAN."], "caution": "Some of these results are doubtful; see the notes after them.", "values": {"isotropic Young's modulus": 490, "elastic constant C₁₁": 459, "elastic constant C₁₂": 130, "elastic constant C₁₃": 102, "elastic constant C₃₃": 576, "elastic constant C₄₄": 230, "elastic constant C₆₆": 219}, "minus_measured": {"isotropic Young's modulus": 50, "elastic constant C₁₁": 42, "elastic constant C₁₂": 26, "elastic constant C₁₃": 18, "elastic constant C₃₃": 62, "elastic constant C₄₄": 26, "elastic constant C₆₆": 25}, "vCPU_hours": 3.9, "longest_run": "Our DFT code, HSEsol relaxation in a fixed cell for the elastic constants (3 atoms, 576 k-points, 4 steps): 3.2 min on 16 vCPUs (Intel Xeon)", "notes_on_the_results": {"notes": ["With 864 k-points on the coarse mesh in place of 576, the bulk and shear moduli are 239 and 212 GPa, and single strains' stiffnesses move by up to 1%."]}}, {"method": "PBE0", "program": "our DFT code", "structure_from": "PBE0", "calculation": "small strains in a hybrid", "notes": ["Our DFT code strained the relaxed crystal in PBE0. Its stresses are corrected for a coarse k-mesh by runs of r²SCAN."], "caution": "Some of these results are doubtful; see the notes after them.", "values": {"isotropic Young's modulus": 482, "elastic constant C₁₁": 455, "elastic constant C₁₂": 121, "elastic constant C₁₃": 96.1, "elastic constant C₃₃": 563, "elastic constant C₄₄": 226, "elastic constant C₆₆": 213}, "minus_measured": {"isotropic Young's modulus": 42, "elastic constant C₁₁": 38, "elastic constant C₁₂": 17, "elastic constant C₁₃": 12.3, "elastic constant C₃₃": 48, "elastic constant C₄₄": 22, "elastic constant C₆₆": 19}, "vCPU_hours": 2.1, "longest_run": "Our DFT code, PBE0 single point for the elastic constants (3 atoms, 864 k-points): 70 s on 16 vCPUs (AMD EPYC)", "notes_on_the_results": {"notes": ["With 864 k-points on the coarse mesh in place of 576, the bulk and shear moduli are 233 and 210 GPa, and single strains' stiffnesses move by up to 2%."]}}, {"method": "r²SCAN0", "program": "our DFT code", "structure_from": "r²SCAN0", "calculation": "small strains in a hybrid", "notes": ["Our DFT code strained the relaxed crystal in r²SCAN0. Its stresses are corrected for a coarse k-mesh by runs of r²SCAN."], "caution": "Some of these results are doubtful; see the notes after them.", "values": {"isotropic Young's modulus": 503, "elastic constant C₁₁": 471, "elastic constant C₁₂": 122, "elastic constant C₁₃": 99.6, "elastic constant C₃₃": 589, "elastic constant C₄₄": 238, "elastic constant C₆₆": 222}, "minus_measured": {"isotropic Young's modulus": 63, "elastic constant C₁₁": 54, "elastic constant C₁₂": 18, "elastic constant C₁₃": 15.8, "elastic constant C₃₃": 74, "elastic constant C₄₄": 34, "elastic constant C₆₆": 28}, "vCPU_hours": 5.1, "longest_run": "Our DFT code, r²SCAN0 relaxation in a fixed cell for the elastic constants (3 atoms, 576 k-points, 4 steps): 4.3 min on 16 vCPUs (Intel Xeon)", "notes_on_the_results": {"notes": ["With 864 k-points on the coarse mesh in place of 576, the bulk and shear moduli are 241 and 220 GPa, and single strains' stiffnesses move by up to 3%."]}}, {"method": "r²SCANh", "program": "our DFT code", "structure_from": "r²SCANh", "calculation": "small strains in a hybrid", "notes": ["Our DFT code strained the relaxed crystal in r²SCANh. Its stresses are corrected for a coarse k-mesh by runs of r²SCAN."], "caution": "Some of these results are doubtful; see the notes after them.", "values": {"isotropic Young's modulus": 475, "elastic constant C₁₁": 441, "elastic constant C₁₂": 118, "elastic constant C₁₃": 96.0, "elastic constant C₃₃": 563, "elastic constant C₄₄": 223, "elastic constant C₆₆": 212}, "minus_measured": {"isotropic Young's modulus": 35, "elastic constant C₁₁": 24, "elastic constant C₁₂": 14, "elastic constant C₁₃": 12.2, "elastic constant C₃₃": 48, "elastic constant C₄₄": 19, "elastic constant C₆₆": 18}, "vCPU_hours": 3.6, "longest_run": "Our DFT code, r²SCANh relaxation in a fixed cell for the elastic constants (3 atoms, 576 k-points, 2 steps): 2.0 min on 16 vCPUs (Intel Xeon)", "notes_on_the_results": {"notes": ["With 864 k-points on the coarse mesh in place of 576, the bulk and shear moduli are 228 and 206 GPa, and single strains' stiffnesses move by up to 1%."]}}]}, "without_a_value": [{"methods": ["small strains, on PBE+U in our DFT code"], "why": "Our set-up doesn't run it: It has no ground state to start from. PBE+U's Hubbard U and elements' energies were fitted to oxides, and don't hold in an alloy."}], "notes_on_the_results": {"notes_on_several_methods": [{"methods": ["B3LYP", "HSE06", "HSE06+D3", "HSEsol", "PBE0", "r²SCAN0", "r²SCANh"], "note": "r²SCAN has next to no gap there, so that correction is rough."}]}}